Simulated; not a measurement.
{"formula": "CaF2", "space_group": "Fm-3m", "property": "formation and cohesive energy", "units": {"formation energy": "eV per atom", "cohesive energy": "eV per atom"}, "notes": ["A measured enthalpy of formation is usually for about 298 K, and from the elements in their standard states. It includes zero-point motion and the heat that the compound and its elements take up from 0 K, which a calculated formation energy leaves out.", "The measured volume is a single paper's, mostly at room temperature, and other papers' can differ from it by 1 or 2%.", "The starting structure is a measured one from the Crystallography Open Database, with 3 atoms in the primitive cell.", "A method without structure_from relaxed the crystal itself. Its time sums all of its runs on this crystal, with any search of magnetic orders. A method with structure_from starts from that ground state, whose runs its time leaves out, and so does one with relaxed_again_from, which then relaxes the crystal by its own method. Runs on elements and free atoms, which many crystals share, are mostly left out too. Machines differ, so like runs' times can differ severalfold. K-points are counted before symmetry."], "measured": [{"quantity": "enthalpy of formation", "value": -4.219, "conditions": "at 298 K, from the enthalpy of precipitation, taken here to be of the form with space group Fm-3m", "source": "Finch et al., Canadian Journal of Chemistry, 1968"}, {"quantity": "cohesive energy", "value": 5.38, "conditions": "as an enthalpy, which we made from the first enthalpy of formation above and the elements' measured enthalpies of atomisation at 298 K", "source": "for the elements, Cox et al., CODATA Key Values for Thermodynamics, 1989", "remark": "Vibrations, and the free atoms' spin–orbit coupling, usually put such a value below the cohesive energy that is calculated without them, most of all with light or with heavy elements."}], "calculated": {"learned potentials": [{"method": "MACE-MPA-0 (a learned potential that was trained on PBE), at its own relaxed structure and not DFT's", "program": "UPET 0.3.1; MACE 0.3.16; ASE 3.30", "values": {"formation energy": -3.913}, "minus_measured": {"formation energy": 0.306}, "vCPU_hours": 0.24, "longest_run": "The learned potentials MACE-MPA-0, PET-MAD, PET-OMat and PET-OMATPES, relaxation in each (1 atom): 37 s on 4 vCPUs (AMD EPYC)", "time_is_shared_with": ["PET-MAD", "PET-OMATPES", "PET-OMat"]}, {"method": "PET-MAD (a learned potential that was trained on r²SCAN), at its own relaxed structure and not DFT's", "program": "UPET 0.3.1; MACE 0.3.16; ASE 3.30", "values": {"formation energy": -4.258}, "minus_measured": {"formation energy": -0.039}, "vCPU_hours": 0.24, "longest_run": "The learned potentials MACE-MPA-0, PET-MAD, PET-OMat and PET-OMATPES, relaxation in each (1 atom): 37 s on 4 vCPUs (AMD EPYC)", "time_is_shared_with": ["PET-OMATPES", "PET-OMat", "MACE-MPA-0"]}, {"method": "PET-OMat (a learned potential that was trained on PBE), at its own relaxed structure and not DFT's", "program": "UPET 0.3.1; MACE 0.3.16; ASE 3.30", "values": {"formation energy": -3.922}, "minus_measured": {"formation energy": 0.297}, "vCPU_hours": 0.24, "longest_run": "The learned potentials MACE-MPA-0, PET-MAD, PET-OMat and PET-OMATPES, relaxation in each (1 atom): 37 s on 4 vCPUs (AMD EPYC)", "time_is_shared_with": ["PET-MAD", "PET-OMATPES", "MACE-MPA-0"]}, {"method": "PET-OMATPES (a learned potential that was trained on r²SCAN), at its own relaxed structure and not DFT's", "program": "UPET 0.3.1; MACE 0.3.16; ASE 3.30", "values": {"formation energy": -4.245}, "minus_measured": {"formation energy": -0.026}, "vCPU_hours": 0.24, "longest_run": "The learned potentials MACE-MPA-0, PET-MAD, PET-OMat and PET-OMATPES, relaxation in each (1 atom): 37 s on 4 vCPUs (AMD EPYC)", "time_is_shared_with": ["PET-MAD", "PET-OMat", "MACE-MPA-0"]}], "the local density approximation": [{"method": "LDA", "program": "our DFT code", "notes": ["Its PAW files were made for PBE, and in tests two programs' LDA formation energies typically differed by 0.01 eV per atom, and by 0.02 in oxides."], "values": {"formation energy": -4.219}, "minus_measured": {"formation energy": 0.0}, "volume_above_measured_percent": -7.4, "vCPU_hours": 0.014, "longest_run": "Our DFT code, LDA relaxation (3 atoms, 6×6×6 k-mesh, 4 steps): 4 s on 4 vCPUs (Intel Xeon)"}], "GGAs": [{"method": "BLYP", "program": "our DFT code", "values": {"formation energy": -4.083}, "minus_measured": {"formation energy": 0.136}, "volume_above_measured_percent": 4.8, "vCPU_hours": 0.016, "longest_run": "Our DFT code, BLYP single point (3 atoms, 6×6×6 k-mesh, spin-polarised): 4 s on 4 vCPUs (Intel Xeon)"}, {"method": "PBE", "program": "VASP 6.6.1", "values": {"formation energy": -3.924}, "minus_measured": {"formation energy": 0.295}, "volume_above_measured_percent": 2.3}, {"method": "PBE", "program": "our DFT code", "values": {"formation energy": -3.919}, "minus_measured": {"formation energy": 0.3}, "volume_above_measured_percent": 2.6, "vCPU_hours": 0.0056, "longest_run": "Our DFT code, PBE single point (3 atoms, 6×6×6 k-mesh, spin-polarised): 1 s on 4 vCPUs (Intel Xeon)"}, {"method": "PBEsol", "program": "our DFT code", "values": {"formation energy": -3.954}, "minus_measured": {"formation energy": 0.265}, "volume_above_measured_percent": -2.3, "vCPU_hours": 0.013, "longest_run": "Our DFT code, PBEsol single point (3 atoms, 6×6×6 k-mesh, spin-polarised): 3 s on 4 vCPUs (Intel Xeon)"}, {"method": "PBEsol", "program": "VASP 6.6.1", "values": {"formation energy": -3.96}, "minus_measured": {"formation energy": 0.259}, "volume_above_measured_percent": -2.6}, {"method": "revPBE", "program": "our DFT code", "values": {"formation energy": -3.785}, "minus_measured": {"formation energy": 0.434}, "volume_above_measured_percent": 7.0, "vCPU_hours": 0.012, "longest_run": "Our DFT code, revPBE relaxation (3 atoms, 6×6×6 k-mesh, 5 steps): 4 s on 4 vCPUs (Intel Xeon)"}, {"method": "RPBE", "program": "our DFT code", "values": {"formation energy": -3.788}, "minus_measured": {"formation energy": 0.431}, "volume_above_measured_percent": 8.4, "vCPU_hours": 0.014, "longest_run": "Our DFT code, RPBE single point with band energies (3 atoms, 6×6×6 k-mesh, bands at 68 k-points): 5 s on 4 vCPUs (Intel Xeon)"}], "GGAs with dispersion forces": [{"method": "BEEF-vdW", "program": "VASP 6.6.1", "values": {"formation energy": -4.085}, "minus_measured": {"formation energy": 0.134}, "volume_above_measured_percent": 5.5}, {"method": "optB86b-vdW", "program": "VASP 6.6.1", "values": {"formation energy": -4.112}, "minus_measured": {"formation energy": 0.107}, "volume_above_measured_percent": -0.7}, {"method": "optB88-vdW", "program": "VASP 6.6.1", "values": {"formation energy": -4.203}, "minus_measured": {"formation energy": 0.016}, "volume_above_measured_percent": -0.4}, {"method": "PBE+D3", "program": "our DFT code", "values": {"formation energy": -3.993}, "minus_measured": {"formation energy": 0.226}, "volume_above_measured_percent": 0.3, "vCPU_hours": 0.0067, "longest_run": "Our DFT code, PBE+D3 single point (3 atoms, 6×6×6 k-mesh, spin-polarised): 1 s on 4 vCPUs (Intel Xeon)"}, {"method": "rev-vdW-DF2", "program": "VASP 6.6.1", "values": {"formation energy": -4.095}, "minus_measured": {"formation energy": 0.124}, "volume_above_measured_percent": -0.4}, {"method": "revPBE+D3", "program": "our DFT code", "values": {"formation energy": -3.925}, "minus_measured": {"formation energy": 0.294}, "volume_above_measured_percent": 2.3, "vCPU_hours": 0.011, "longest_run": "Our DFT code, revPBE+D3 relaxation (3 atoms, 6×6×6 k-mesh, 4 steps): 3 s on 4 vCPUs (Intel Xeon)"}, {"method": "rVV10", "program": "VASP 6.6.1", "values": {"formation energy": -4.128}, "minus_measured": {"formation energy": 0.091}, "volume_above_measured_percent": 0.4}, {"method": "vdW-DF-cx", "program": "VASP 6.6.1", "values": {"formation energy": -4.037}, "minus_measured": {"formation energy": 0.182}, "volume_above_measured_percent": -1.0}, {"method": "vdW-DF2", "program": "VASP 6.6.1", "values": {"formation energy": -4.297}, "minus_measured": {"formation energy": -0.078}, "volume_above_measured_percent": 4.4}, {"method": "vdW-DF3-opt2", "program": "VASP 6.6.1", "values": {"formation energy": -4.128}, "minus_measured": {"formation energy": 0.091}, "volume_above_measured_percent": -1.1}, {"method": "BEEF-vdW, with its ensemble's spread", "program": "VASP 6.6.1", "relaxed_again_from": "r²SCAN", "uncertainty_of_the_calculation": {"formation energy": 0.29}, "values": {"formation energy": -4.085}, "minus_measured": {"formation energy": 0.134}}], "meta-GGAs": [{"method": "LAK", "program": "VASP 6.6.1", "values": {"formation energy": -4.348}, "minus_measured": {"formation energy": -0.129}, "volume_above_measured_percent": -0.9}, {"method": "MS2", "program": "VASP 6.6.1", "values": {"formation energy": -3.936}, "minus_measured": {"formation energy": 0.283}, "volume_above_measured_percent": -0.8}, {"method": "OFR2", "program": "VASP 6.6.1", "notes": ["In our tests this functional took one or more elements, which it isn't run on, to energies that seem too low by over 0.1 eV per atom. A compound could do the same."], "values": {"formation energy": -3.929}, "minus_measured": {"formation energy": 0.29}, "volume_above_measured_percent": -3.2}, {"method": "revTPSS", "program": "VASP 6.6.1", "notes": ["In our tests this functional took one or more elements, which it isn't run on, to energies that seem too low by over 0.1 eV per atom. A compound could do the same."], "values": {"formation energy": -3.907}, "minus_measured": {"formation energy": 0.312}, "volume_above_measured_percent": 0.2}, {"method": "r²SCAN", "program": "our DFT code", "values": {"formation energy": -4.245, "cohesive energy": 5.53}, "minus_measured": {"formation energy": -0.026, "cohesive energy": 0.15}, "volume_above_measured_percent": -1.3, "vCPU_hours": 0.0078, "longest_run": "Our DFT code, r²SCAN single point (3 atoms, 6×6×6 k-mesh, spin-polarised): 2 s on 4 vCPUs (Intel Xeon)"}, {"method": "r²SCAN", "program": "VASP 6.6.1", "values": {"formation energy": -4.258, "cohesive energy": 5.51}, "minus_measured": {"formation energy": -0.039, "cohesive energy": 0.13}, "volume_above_measured_percent": -1.5}, {"method": "r²SCAN", "program": "ABINIT 10.8.3", "notes": ["With this program's PAW files, the formation energies of some oxides, nitrides and fluorides lay 0.04 to 0.07 eV per atom from another program's in tests."], "values": {"formation energy": -4.246}, "minus_measured": {"formation energy": -0.027}, "volume_above_measured_percent": -1.3}, {"method": "r²SCAN+D3", "program": "our DFT code", "values": {"formation energy": -4.285}, "minus_measured": {"formation energy": -0.066}, "volume_above_measured_percent": -2.3, "vCPU_hours": 0.017, "longest_run": "Our DFT code, r²SCAN+D3 single point with band energies (3 atoms, 6×6×6 k-mesh, bands at 12 k-points): 4 s on 4 vCPUs (Intel Xeon)"}, {"method": "r²SCAN+D4", "program": "our DFT code", "values": {"formation energy": -4.267}, "minus_measured": {"formation energy": -0.048}, "volume_above_measured_percent": -1.9, "vCPU_hours": 0.016, "longest_run": "Our DFT code, r²SCAN+D4 single point with band energies (3 atoms, 6×6×6 k-mesh, bands at 68 k-points): 4 s on 4 vCPUs (Intel Xeon)"}, {"method": "r²SCAN+rVV10", "program": "our DFT code", "values": {"formation energy": -4.289, "cohesive energy": 5.62}, "minus_measured": {"formation energy": -0.07, "cohesive energy": 0.24}, "volume_above_measured_percent": -2.5, "vCPU_hours": 0.05, "longest_run": "Our DFT code, r²SCAN+rVV10 relaxation (3 atoms, 6×6×6 k-mesh, 4 steps): 24 s on 4 vCPUs (Intel Xeon)"}, {"method": "r²SCAN-L", "program": "VASP 6.6.1", "notes": ["In our tests this functional took one or more elements, which it isn't run on, to energies that seem too low by over 0.1 eV per atom. A compound could do the same."], "values": {"formation energy": -4.078}, "minus_measured": {"formation energy": 0.141}, "volume_above_measured_percent": -1.5}, {"method": "SCAN", "program": "VASP 6.6.1", "values": {"formation energy": -4.27}, "minus_measured": {"formation energy": -0.051}, "volume_above_measured_percent": -2.6}], "hybrid functionals": [{"method": "B3LYP", "program": "our DFT code", "values": {"formation energy": -4.266}, "minus_measured": {"formation energy": -0.047}, "volume_above_measured_percent": 1.9, "vCPU_hours": 0.13, "longest_run": "Our DFT code, B3LYP single point with band energies (3 atoms, 5×5×5 k-mesh, bands at 1 k-point): 22 s on 16 vCPUs (Intel Xeon)"}, {"method": "HSE06", "program": "our DFT code", "values": {"formation energy": -4.079}, "minus_measured": {"formation energy": 0.14}, "volume_above_measured_percent": 0.3, "vCPU_hours": 0.068, "longest_run": "Our DFT code, r²SCAN single point with band energies (3 atoms, 6×6×6 k-mesh, bands at 68 k-points): 6 s on 4 vCPUs (Intel Xeon)"}, {"method": "HSE06", "program": "VASP 6.6.1", "values": {"formation energy": -4.079}, "minus_measured": {"formation energy": 0.14}, "volume_above_measured_percent": 0.1}, {"method": "HSE06+D3", "program": "our DFT code", "values": {"formation energy": -4.163}, "minus_measured": {"formation energy": 0.056}, "volume_above_measured_percent": -2.5, "vCPU_hours": 0.096, "longest_run": "Our DFT code, r²SCAN+rVV10 relaxation (3 atoms, 6×6×6 k-mesh, 4 steps): 24 s on 4 vCPUs (Intel Xeon)"}, {"method": "HSEsol", "program": "our DFT code", "values": {"formation energy": -4.126}, "minus_measured": {"formation energy": 0.093}, "volume_above_measured_percent": -3.5, "vCPU_hours": 0.081, "longest_run": "Our DFT code, HSEsol relaxation (3 atoms, 4×4×4 k-mesh, 4 steps): 11 s on 16 vCPUs (Intel Xeon)"}, {"method": "PBE0", "program": "our DFT code", "values": {"formation energy": -4.096}, "minus_measured": {"formation energy": 0.123}, "volume_above_measured_percent": 0.1, "vCPU_hours": 0.067, "longest_run": "Our DFT code, PBE0 relaxation (3 atoms, 4×4×4 k-mesh, 4 steps): 10 s on 16 vCPUs (Intel Xeon)"}, {"method": "r²SCAN0", "program": "our DFT code", "values": {"formation energy": -4.332}, "minus_measured": {"formation energy": -0.113}, "volume_above_measured_percent": -2.4, "vCPU_hours": 0.097, "longest_run": "Our DFT code, r²SCAN0 single point with band energies (3 atoms, 5×5×5 k-mesh, bands at 2 k-points): 11 s on 16 vCPUs (Intel Xeon)"}, {"method": "r²SCANh", "program": "our DFT code", "values": {"formation energy": -4.281}, "minus_measured": {"formation energy": -0.062}, "volume_above_measured_percent": -1.7, "vCPU_hours": 0.049, "longest_run": "Our DFT code, r²SCANh relaxation (3 atoms, 4×4×4 k-mesh, 3 steps): 4 s on 16 vCPUs (Intel Xeon)"}], "the RPA": [{"method": "RPA", "program": "VASP 6.6.1", "structure_from": "r²SCAN", "uncertainty_of_the_calculation": {"formation energy": 0.03, "cohesive energy": 0.05}, "notes": ["The RPA's orbitals, r²SCAN's and not PBEsol's, were chosen here partly because they matched measured energies and volumes slightly better, in tests that may have included this crystal."], "values": {"formation energy": -4.19, "cohesive energy": 5.2}, "minus_measured": {"formation energy": 0.03, "cohesive energy": -0.18}}], "quantum Monte Carlo and coupled clusters": [{"method": "AFQMC", "program": "Our DFT code; VASP 6.6.1", "structure_from": "r²SCAN", "uncertainty_of_the_calculation": {"cohesive energy": 0.08}, "notes": ["Our DFT code calculated the energy by auxiliary-field quantum Monte Carlo (AFQMC) for the structure that r²SCAN relaxed, in a supercell of 6 atoms at one k-point, with a basis made from PBEsol's orbitals. VASP carried it to the infinite crystal by the random-phase approximation (RPA) on Hartree–Fock orbitals."], "values": {"cohesive energy": 5.45}, "minus_measured": {"cohesive energy": 0.07}}, {"method": "diffusion Monte Carlo", "program": "QMCPACK 4.4.0; Quantum ESPRESSO 7.5", "structure_from": "r²SCAN", "uncertainty_of_the_calculation": {"cohesive energy": 0.09}, "values": {"cohesive energy": 5.41}, "minus_measured": {"cohesive energy": 0.03}}]}, "without_a_value": [{"methods": ["AM05 in VASP"], "why": "It ran, and gave no value of this that we count. Its report says: Elemental F couldn't be calculated in AM05, so there is no formation energy."}]}